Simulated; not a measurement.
{"formula": "CuFe2S3", "space_group": "Pnma", "property": "magnetic order and moments", "units": {"spin moment of Fe": "μB"}, "notes": ["A real order can be non-collinear, or repeat over a longer distance than any of the few arrangements that are calculated.", "An ordered moment that is measured by neutrons includes the orbital part, and in an antiferromagnet is lowered by zero-point fluctuations of the spins, while a calculated one is the spin within a sphere.", "An atom's calculated moment is the spin within a sphere whose radius is about 0.4 of its shortest bond. That isn't what is measured: in an ionic crystal it leaves out part of the ion's spin, a tenth in one test. So no difference from a measured moment is worked out.", "A calculated order is given here only by its sort, so an antiferromagnetic one may have another pattern than the measured one.", "The measured volume is a single paper's, mostly at room temperature, and other papers' can differ from it by 1 or 2%.", "A ground state's spin moment of Fe is of the spin within an atomic sphere.", "The starting structure is a measured one from the Crystallography Open Database, with 24 atoms in the primitive cell.", "The ground states with a U are in PBE+U (U = 3.5 eV on Fe).", "Each ground state has the lowest of a few collinear magnetic orders, which needn't be the real crystal's.", "A method without structure_from relaxed the crystal itself. Its time sums all of its runs on this crystal, with any search of magnetic orders. A method with structure_from starts from that ground state, whose runs its time leaves out, and so does one with relaxed_again_from, which then relaxes the crystal by its own method. Runs on elements and free atoms, which many crystals share, are mostly left out too. Machines differ, so like runs' times can differ severalfold. K-points are counted before symmetry."], "notes_on_several_methods": [{"methods": ["AM05", "PBEsol", "revPBE+D3"], "note": "The ground state's runs didn't search the filling of the open d or f shell, so a state of lower energy, perhaps with a gap, may have been missed."}], "caution": "Some of these results are doubtful; see the notes after them.", "measured": [{"quantity": "magnetic order of Fe", "value": "antiferromagnetic", "conditions": "of the Fe moments, with canted moments, by magnetic measurements", "source": "quoted by Pankrushina et al., arXiv:2205.09568, 2022"}, {"quantity": "ordered moment of Fe", "value": 3.2, "conditions": "roughly", "source": "quoted by Pankrushina et al., arXiv:2205.09568, 2022"}], "calculated": {"the local density approximation": [{"method": "LDA", "program": "our DFT code", "caution": "Some of these results are doubtful; see the notes after them.", "values": {"magnetic order of Fe": "none", "spin moment of Fe": 0.0}, "volume_above_measured_percent": -23.7, "vCPU_hours": 5.1, "longest_run": "Our DFT code, LDA relaxation (24 atoms, 100 k-points, spin-polarised, 15 steps): 3.1 min on 16 vCPUs (Intel Xeon)"}], "GGAs": [{"method": "AM05", "program": "VASP 6.6.1", "caution": "Some of these results are doubtful; see the notes after them.", "values": {"magnetic order of Fe": "antiferromagnetic", "spin moment of Fe": 0.94}, "volume_above_measured_percent": -20.0}, {"method": "BLYP", "program": "our DFT code", "values": {"magnetic order of Fe": "antiferromagnetic", "spin moment of Fe": 2.86}, "volume_above_measured_percent": 4.3, "vCPU_hours": 30, "longest_run": "Our DFT code, BLYP single point (24 atoms, 72 k-points, spin-polarised, light settings): 16 min on 16 vCPUs (Intel Xeon)"}, {"method": "PBE", "program": "our DFT code", "qualified_as": {"magnetic order of Fe": "its energy against the other sort of order wasn't established"}, "values": {"magnetic order of Fe": "antiferromagnetic", "spin moment of Fe": 2.72}, "volume_above_measured_percent": -2.8, "vCPU_hours": 54, "longest_run": "Our DFT code, PBE single point (24 atoms, 90 k-points, spin-polarised, light settings): 15 min on 16 vCPUs (Intel Xeon)"}, {"method": "PBEsol", "program": "our DFT code", "caution": "Some of these results are doubtful; see the notes after them.", "values": {"magnetic order of Fe": "antiferromagnetic", "spin moment of Fe": 0.99}, "volume_above_measured_percent": -20.1, "vCPU_hours": 36, "longest_run": "Our DFT code, PBEsol single point (24 atoms, 90 k-points, spin-polarised, light settings): 10 min on 16 vCPUs (Intel Xeon)"}, {"method": "revPBE", "program": "our DFT code", "values": {"magnetic order of Fe": "antiferromagnetic", "spin moment of Fe": 2.89}, "volume_above_measured_percent": 0.9, "vCPU_hours": 53, "longest_run": "Our DFT code, revPBE single point (24 atoms, 90 k-points, spin-polarised, light settings): 25 min on 16 vCPUs (AMD EPYC)"}, {"method": "RPBE", "program": "our DFT code", "values": {"magnetic order of Fe": "antiferromagnetic", "spin moment of Fe": 2.94}, "volume_above_measured_percent": 2.4, "vCPU_hours": 27, "longest_run": "Our DFT code, RPBE single point (24 atoms, 72 k-points, spin-polarised, light settings): 18 min on 16 vCPUs (Intel Xeon)"}], "GGAs with dispersion forces": [{"method": "BEEF-vdW", "program": "VASP 6.6.1", "values": {"magnetic order of Fe": "antiferromagnetic", "spin moment of Fe": 2.98}, "volume_above_measured_percent": 1.2}, {"method": "optB86b-vdW", "program": "VASP 6.6.1", "qualified_as": {"magnetic order of Fe": "its energy against the other sort of order wasn't established"}, "values": {"magnetic order of Fe": "antiferromagnetic", "spin moment of Fe": 2.63}, "volume_above_measured_percent": -5.4}, {"method": "optB88-vdW", "program": "VASP 6.6.1", "qualified_as": {"magnetic order of Fe": "its energy against the other sort of order wasn't established"}, "values": {"magnetic order of Fe": "antiferromagnetic", "spin moment of Fe": 2.7}, "volume_above_measured_percent": -3.1}, {"method": "PBE+D3", "program": "our DFT code", "qualified_as": {"magnetic order of Fe": "its energy against the other sort of order wasn't established"}, "caution": "Some of these results are doubtful; see the notes after them.", "values": {"magnetic order of Fe": "antiferromagnetic", "spin moment of Fe": 2.53}, "volume_above_measured_percent": -8.1, "vCPU_hours": 41, "longest_run": "Our DFT code, PBE+D3 single point (24 atoms, 90 k-points, spin-polarised, light settings): 10 min on 16 vCPUs (Intel Xeon)"}, {"method": "rev-vdW-DF2", "program": "VASP 6.6.1", "qualified_as": {"magnetic order of Fe": "its energy against the other sort of order wasn't established"}, "values": {"magnetic order of Fe": "antiferromagnetic", "spin moment of Fe": 2.6}, "volume_above_measured_percent": -5.3}, {"method": "revPBE+D3", "program": "our DFT code", "caution": "Some of these results are doubtful; see the notes after them.", "values": {"magnetic order of Fe": "antiferromagnetic", "spin moment of Fe": 1.89}, "volume_above_measured_percent": -15.8, "vCPU_hours": 46, "longest_run": "Our DFT code, revPBE+D3 single point (24 atoms, 90 k-points, spin-polarised, light settings): 12 min on 16 vCPUs (Intel Xeon)"}, {"method": "rVV10", "program": "VASP 6.6.1", "qualified_as": {"magnetic order of Fe": "its energy against the other sort of order wasn't established"}, "values": {"magnetic order of Fe": "antiferromagnetic", "spin moment of Fe": 2.67}, "volume_above_measured_percent": -1.8}, {"method": "vdW-DF-cx", "program": "VASP 6.6.1", "qualified_as": {"magnetic order of Fe": "its energy against the other sort of order wasn't established"}, "values": {"magnetic order of Fe": "antiferromagnetic", "spin moment of Fe": 2.55}, "volume_above_measured_percent": -7.3}, {"method": "vdW-DF2", "program": "VASP 6.6.1", "values": {"magnetic order of Fe": "antiferromagnetic", "spin moment of Fe": 2.91}, "volume_above_measured_percent": 6.9}, {"method": "vdW-DF3-opt2", "program": "VASP 6.6.1", "qualified_as": {"magnetic order of Fe": "its energy against the other sort of order wasn't established"}, "values": {"magnetic order of Fe": "antiferromagnetic", "spin moment of Fe": 2.55}, "volume_above_measured_percent": -6.1}], "meta-GGAs": [{"method": "LAK", "program": "VASP 6.6.1", "values": {"magnetic order of Fe": "antiferromagnetic", "spin moment of Fe": 3.46}, "volume_above_measured_percent": 5.8}, {"method": "MS2", "program": "VASP 6.6.1", "values": {"magnetic order of Fe": "antiferromagnetic", "spin moment of Fe": 3.14}, "volume_above_measured_percent": -1.9}, {"method": "OFR2", "program": "VASP 6.6.1", "values": {"magnetic order of Fe": "antiferromagnetic", "spin moment of Fe": 2.87}, "volume_above_measured_percent": -5.4}, {"method": "revTPSS", "program": "VASP 6.6.1", "values": {"magnetic order of Fe": "antiferromagnetic", "spin moment of Fe": 2.89}, "volume_above_measured_percent": -4.5}, {"method": "r²SCAN", "program": "our DFT code", "values": {"magnetic order of Fe": "antiferromagnetic", "spin moment of Fe": 3.24}, "volume_above_measured_percent": -1.1, "vCPU_hours": 12, "longest_run": "Our DFT code, r²SCAN single point (24 atoms, 72 k-points, spin-polarised, light settings): 2.7 min on 16 vCPUs (Intel Xeon)"}, {"method": "r²SCAN", "program": "VASP 6.6.1", "values": {"magnetic order of Fe": "antiferromagnetic", "spin moment of Fe": 3.25}, "volume_above_measured_percent": -1.3}, {"method": "r²SCAN+D3", "program": "our DFT code", "caution": "Some of these results are doubtful; see the notes after them.", "values": {"magnetic order of Fe": "antiferromagnetic", "spin moment of Fe": 3.2}, "volume_above_measured_percent": -3.2, "vCPU_hours": 12, "longest_run": "Our DFT code, r²SCAN+D3 single point (24 atoms, 72 k-points, spin-polarised, light settings): 2.5 min on 16 vCPUs (Intel Xeon)"}, {"method": "r²SCAN+D4", "program": "our DFT code", "values": {"magnetic order of Fe": "antiferromagnetic", "spin moment of Fe": 3.21}, "volume_above_measured_percent": -2.6, "vCPU_hours": 11, "longest_run": "Our DFT code, r²SCAN+D4 single point (24 atoms, 72 k-points, spin-polarised, light settings): 2.5 min on 16 vCPUs (Intel Xeon)"}, {"method": "r²SCAN+rVV10", "program": "our DFT code", "values": {"magnetic order of Fe": "antiferromagnetic", "spin moment of Fe": 3.21}, "volume_above_measured_percent": -2.6, "vCPU_hours": 13, "longest_run": "Our DFT code, r²SCAN+rVV10 single point (24 atoms, 72 k-points, spin-polarised, light settings): 2.6 min on 16 vCPUs (Intel Xeon)"}], "functionals with a Hubbard U": [{"method": "PBE+U", "program": "our DFT code", "values": {"magnetic order of Fe": "antiferromagnetic", "spin moment of Fe": 3.36}, "volume_above_measured_percent": 8.3, "vCPU_hours": 30, "longest_run": "Our DFT code, PBE+U single point (48 atoms, 96 k-points, spin-polarised): 14 min on 16 vCPUs (Intel Xeon)"}], "hybrid functionals": [{"method": "B3LYP", "program": "our DFT code", "values": {"magnetic order of Fe": "antiferromagnetic", "spin moment of Fe": 3.49}, "volume_above_measured_percent": 8.1, "vCPU_hours": 27, "longest_run": "Our DFT code, B3LYP single point (24 atoms, 18 k-points, spin-polarised): 17 min on 16 vCPUs (Intel Xeon)"}, {"method": "HSE06", "program": "our DFT code", "values": {"magnetic order of Fe": "antiferromagnetic", "spin moment of Fe": 3.56}, "volume_above_measured_percent": 3.9, "vCPU_hours": 21, "longest_run": "Our DFT code, HSE06 single point (24 atoms, 18 k-points, spin-polarised): 10 min on 16 vCPUs (AMD EPYC)"}, {"method": "HSE06+D3", "program": "our DFT code", "caution": "Some of these results are doubtful; see the notes after them.", "values": {"magnetic order of Fe": "antiferromagnetic", "spin moment of Fe": 3.5}, "volume_above_measured_percent": -1.6, "vCPU_hours": 24, "longest_run": "Our DFT code, HSE06+D3 single point (24 atoms, 18 k-points, spin-polarised): 18 min on 16 vCPUs (Intel Xeon)"}, {"method": "HSEsol", "program": "our DFT code", "values": {"magnetic order of Fe": "antiferromagnetic", "spin moment of Fe": 3.5}, "volume_above_measured_percent": -0.5, "vCPU_hours": 41, "longest_run": "Our DFT code, HSEsol relaxation (24 atoms, 18 k-points, spin-polarised, 4 steps): 28 min on 16 vCPUs (AMD EPYC)"}, {"method": "PBE0", "program": "our DFT code", "values": {"magnetic order of Fe": "antiferromagnetic", "spin moment of Fe": 3.56}, "volume_above_measured_percent": 3.7, "vCPU_hours": 24, "longest_run": "Our DFT code, PBE0 single point (24 atoms, 18 k-points, spin-polarised): 13 min on 16 vCPUs (AMD EPYC)"}, {"method": "r²SCAN0", "program": "our DFT code", "values": {"magnetic order of Fe": "antiferromagnetic", "spin moment of Fe": 3.67}, "volume_above_measured_percent": 3.7, "vCPU_hours": 29, "longest_run": "Our DFT code, r²SCAN0 single point (24 atoms, 18 k-points, spin-polarised): 22 min on 16 vCPUs (Intel Xeon)"}, {"method": "r²SCANh", "program": "our DFT code", "values": {"magnetic order of Fe": "antiferromagnetic", "spin moment of Fe": 3.46}, "volume_above_measured_percent": 1.0, "vCPU_hours": 24, "longest_run": "Our DFT code, r²SCANh single point (24 atoms, 18 k-points, spin-polarised): 14 min on 16 vCPUs (AMD EPYC)"}]}, "without_a_value": [{"methods": ["SCAN in VASP"], "why": "Our set-up doesn't run it."}], "notes_on_the_results": {"notes": ["A ground state's magnetic order of Fe is among collinear orders.", "A hybrid's magnetic order of Fe is among a few collinear orders from r²SCAN's search."], "notes_on_several_methods": [{"methods": ["LDA", "AM05", "PBEsol", "revPBE+D3"], "note": "Its relaxation moved far from the starting structure, so its bonding may differ from the real crystal's."}, {"methods": ["LDA", "AM05", "PBEsol", "revPBE+D3"]}, {"methods": ["PBE+D3", "revPBE+D3", "r²SCAN+D3", "HSE06+D3"], "note": "D3's coefficients change steeply with this crystal's size, which may have given it a false cell, energy, modulus or magnetic order."}]}}